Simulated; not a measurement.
{"formula": "MnCO3", "space_group": "R-3c", "property": "formation and cohesive energy", "units": {"formation energy": "eV per atom", "cohesive energy": "eV per atom"}, "notes": ["A measured enthalpy of formation is usually for about 298 K, and from the elements in their standard states. It includes zero-point motion and the heat that the compound and its elements take up from 0 K, which a calculated formation energy leaves out.", "The measured volume is a single paper's, mostly at room temperature, and other papers' can differ from it by 1 or 2%.", "The starting structure is a measured one from the Crystallography Open Database, with 10 atoms in the primitive cell.", "The ground states with a U are in r²SCAN+U (U = 1.7 eV on Mn) and PBE+U (U = 3.9 eV on Mn).", "Each ground state has the lowest of a few collinear magnetic orders, which needn't be the real crystal's.", "A method without structure_from relaxed the crystal itself. Its time sums all of its runs on this crystal, with any search of magnetic orders. A method with structure_from starts from that ground state, whose runs its time leaves out, and so does one with relaxed_again_from, which then relaxes the crystal by its own method. Runs on elements and free atoms, which many crystals share, are mostly left out too. Machines differ, so like runs' times can differ severalfold. K-points are counted before symmetry."], "caution": "Some of these results are doubtful; see the notes after them.", "measured": [{"quantity": "enthalpy of formation", "value": -1.85, "conditions": "at 298 K, taken here to be of the form with space group R-3c", "source": "quoted by Duan et al., PLoS One, 2016"}, {"quantity": "cohesive energy", "value": 5.47, "conditions": "as an enthalpy, which we made from the first enthalpy of formation above and the elements' measured enthalpies of atomisation at 298 K", "source": "for the elements, McBride et al., NASA Glenn Coefficients for Calculating Thermodynamic Properties of Individual Species, 2002; Cox et al., CODATA Key Values for Thermodynamics, 1989", "remark": "Vibrations, and the free atoms' spin–orbit coupling, usually put such a value below the cohesive energy that is calculated without them, most of all with light or with heavy elements."}], "calculated": {"learned potentials": [{"method": "PET-OMATPES (a learned potential that was trained on r²SCAN), at its own relaxed structure and not DFT's", "program": "UPET 0.3.1; MACE 0.3.16; ASE 3.30", "values": {"formation energy": -1.73}, "minus_measured": {"formation energy": 0.12}, "vCPU_hours": 0.89, "longest_run": "The learned potentials MACE-MPA-0, PET-MAD, PET-OMat and PET-OMATPES, relaxation in each (80 atoms): 2.6 min on 4 vCPUs (AMD EPYC)"}], "the local density approximation": [{"method": "LDA", "program": "our DFT code", "notes": ["Its PAW files were made for PBE, and in tests two programs' LDA formation energies typically differed by 0.01 eV per atom, and by 0.02 in oxides."], "values": {"formation energy": -1.56}, "minus_measured": {"formation energy": 0.29}, "volume_above_measured_percent": -7.9, "magnetic_order": "antiferromagnetic", "vCPU_hours": 0.27, "longest_run": "Our DFT code, LDA relaxation (10 atoms, 108 k-points, spin-polarised, 5 steps): 30 s on 4 vCPUs (Intel Xeon)"}], "GGAs": [{"method": "BLYP", "program": "our DFT code", "values": {"formation energy": -1.46}, "minus_measured": {"formation energy": 0.39}, "volume_above_measured_percent": 6.0, "magnetic_order": "antiferromagnetic", "vCPU_hours": 0.22, "longest_run": "Our DFT code, BLYP single point (10 atoms, 432 k-points, spin-polarised): 24 s on 4 vCPUs (Intel Xeon)"}, {"method": "PBE", "program": "VASP 6.6.1", "values": {"formation energy": -1.413}, "minus_measured": {"formation energy": 0.437}, "volume_above_measured_percent": 3.0, "magnetic_order": "antiferromagnetic"}, {"method": "PBE", "program": "our DFT code", "values": {"formation energy": -1.415}, "minus_measured": {"formation energy": 0.435}, "volume_above_measured_percent": 2.9, "magnetic_order": "antiferromagnetic", "vCPU_hours": 0.21, "longest_run": "Our DFT code, PBE relaxation (10 atoms, 108 k-points, spin-polarised, 5 steps): 27 s on 4 vCPUs (Intel Xeon)"}, {"method": "PBEsol", "program": "our DFT code", "values": {"formation energy": -1.432}, "minus_measured": {"formation energy": 0.418}, "volume_above_measured_percent": -2.9, "magnetic_order": "antiferromagnetic", "vCPU_hours": 0.21, "longest_run": "Our DFT code, PBEsol relaxation (10 atoms, 108 k-points, spin-polarised, 5 steps): 27 s on 4 vCPUs (Intel Xeon)"}, {"method": "PBEsol", "program": "VASP 6.6.1", "values": {"formation energy": -1.432}, "minus_measured": {"formation energy": 0.418}, "volume_above_measured_percent": -2.7, "magnetic_order": "antiferromagnetic"}, {"method": "revPBE", "program": "our DFT code", "values": {"formation energy": -1.332}, "minus_measured": {"formation energy": 0.518}, "volume_above_measured_percent": 6.5, "magnetic_order": "antiferromagnetic", "vCPU_hours": 0.24, "longest_run": "Our DFT code, revPBE relaxation (10 atoms, 108 k-points, spin-polarised, 5 steps): 32 s on 4 vCPUs (Intel Xeon)"}, {"method": "RPBE", "program": "our DFT code", "values": {"formation energy": -1.344}, "minus_measured": {"formation energy": 0.506}, "volume_above_measured_percent": 7.7, "magnetic_order": "antiferromagnetic", "vCPU_hours": 0.24, "longest_run": "Our DFT code, RPBE single point with band energies (10 atoms, 432 k-points, bands at 51 k-points, spin-polarised): 33 s on 4 vCPUs (Intel Xeon)"}], "GGAs with dispersion forces": [{"method": "BEEF-vdW", "program": "VASP 6.6.1", "values": {"formation energy": -1.517}, "minus_measured": {"formation energy": 0.333}, "volume_above_measured_percent": 5.2, "magnetic_order": "antiferromagnetic"}, {"method": "optB86b-vdW", "program": "VASP 6.6.1", "values": {"formation energy": -1.539}, "minus_measured": {"formation energy": 0.311}, "volume_above_measured_percent": -1.1, "magnetic_order": "antiferromagnetic"}, {"method": "optB88-vdW", "program": "VASP 6.6.1", "values": {"formation energy": -1.588}, "minus_measured": {"formation energy": 0.262}, "volume_above_measured_percent": -0.3, "magnetic_order": "antiferromagnetic"}, {"method": "PBE+D3", "program": "our DFT code", "caution": "Some of these results are doubtful; see the notes after them.", "values": {"formation energy": -1.488}, "minus_measured": {"formation energy": 0.362}, "volume_above_measured_percent": -0.5, "magnetic_order": "antiferromagnetic", "vCPU_hours": 0.18, "longest_run": "Our DFT code, PBE+D3 relaxation (10 atoms, 108 k-points, spin-polarised, 4 steps): 21 s on 4 vCPUs (Intel Xeon)"}, {"method": "rev-vdW-DF2", "program": "VASP 6.6.1", "values": {"formation energy": -1.522}, "minus_measured": {"formation energy": 0.328}, "volume_above_measured_percent": -0.9, "magnetic_order": "antiferromagnetic"}, {"method": "revPBE+D3", "program": "our DFT code", "caution": "Some of these results are doubtful; see the notes after them.", "values": {"formation energy": -1.464}, "minus_measured": {"formation energy": 0.386}, "volume_above_measured_percent": 0.9, "magnetic_order": "antiferromagnetic", "vCPU_hours": 0.19, "longest_run": "Our DFT code, revPBE+D3 single point with band energies (10 atoms, 432 k-points, bands at 51 k-points, spin-polarised): 23 s on 4 vCPUs (Intel Xeon)"}, {"method": "rVV10", "program": "VASP 6.6.1", "values": {"formation energy": -1.524}, "minus_measured": {"formation energy": 0.326}, "volume_above_measured_percent": 0.8, "magnetic_order": "antiferromagnetic"}, {"method": "vdW-DF-cx", "program": "VASP 6.6.1", "values": {"formation energy": -1.491}, "minus_measured": {"formation energy": 0.359}, "volume_above_measured_percent": -1.7, "magnetic_order": "antiferromagnetic", "notes_on_the_results": {"notes": ["Its formation energy is from antiferromagnetic fcc Mn (space group Fm-3m, not its usual form), graphite (space group P6_3/mmc) and O₂ molecules."]}}, {"method": "vdW-DF2", "program": "VASP 6.6.1", "values": {"formation energy": -1.605}, "minus_measured": {"formation energy": 0.245}, "volume_above_measured_percent": 6.0, "magnetic_order": "antiferromagnetic"}, {"method": "vdW-DF3-opt2", "program": "VASP 6.6.1", "values": {"formation energy": -1.544}, "minus_measured": {"formation energy": 0.306}, "volume_above_measured_percent": -1.5, "magnetic_order": "antiferromagnetic", "notes_on_the_results": {"notes": ["Its formation energy is from antiferromagnetic fcc Mn (space group Fm-3m, not its usual form), graphite (space group P6_3/mmc) and O₂ molecules."]}}, {"method": "BEEF-vdW, with its ensemble's spread", "program": "VASP 6.6.1", "relaxed_again_from": "r²SCAN+U", "magnetic_order_of_its_ground_state": "antiferromagnetic", "uncertainty_of_the_calculation": {"formation energy": 0.19}, "values": {"formation energy": -1.517}, "minus_measured": {"formation energy": 0.333}}], "meta-GGAs": [{"method": "LAK", "program": "VASP 6.6.1", "values": {"formation energy": -1.835}, "minus_measured": {"formation energy": 0.015}, "volume_above_measured_percent": 1.3, "magnetic_order": "antiferromagnetic"}, {"method": "MS2", "program": "VASP 6.6.1", "values": {"formation energy": -1.522}, "minus_measured": {"formation energy": 0.328}, "volume_above_measured_percent": -0.4, "magnetic_order": "antiferromagnetic", "notes_on_the_results": {"notes": ["Its formation energy is from antiferromagnetic distorted δ-Mn (space group I4/mmm, not its usual form), graphite (space group P6_3/mmc) and O₂ molecules."]}}, {"method": "revTPSS", "program": "VASP 6.6.1", "notes": ["In our tests this functional took one or more elements, which it isn't run on, to energies that seem too low by over 0.1 eV per atom. A compound could do the same."], "values": {"formation energy": -1.413}, "minus_measured": {"formation energy": 0.437}, "volume_above_measured_percent": 0.5, "magnetic_order": "antiferromagnetic"}, {"method": "r²SCAN", "program": "our DFT code", "values": {"formation energy": -1.742, "cohesive energy": 5.61}, "minus_measured": {"formation energy": 0.108, "cohesive energy": 0.14}, "volume_above_measured_percent": -0.4, "magnetic_order": "antiferromagnetic", "vCPU_hours": 0.32, "longest_run": "Our DFT code, r²SCAN relaxation (10 atoms, 108 k-points, spin-polarised, 5 steps): 27 s on 4 vCPUs (AMD EPYC)", "notes_on_the_results": {"notes": ["Its formation energy is from antiferromagnetic δ-Mn (space group Im-3m, lower in r²SCAN than its usual form), graphite (space group P6_3/mmc) and O₂ molecules."]}}, {"method": "r²SCAN", "program": "VASP 6.6.1", "values": {"formation energy": -1.743, "cohesive energy": 5.6}, "minus_measured": {"formation energy": 0.107, "cohesive energy": 0.13}, "volume_above_measured_percent": -0.5, "magnetic_order": "antiferromagnetic", "notes_on_the_results": {"notes": ["Its formation energy is from antiferromagnetic δ-Mn (space group Im-3m, lower in r²SCAN than its usual form), graphite (space group P6_3/mmc) and O₂ molecules."]}}, {"method": "r²SCAN", "program": "ABINIT 10.8.3", "notes": ["With this program's PAW files, the formation energies of some oxides, nitrides and fluorides lay 0.04 to 0.07 eV per atom from another program's in tests."], "values": {"formation energy": -1.737}, "minus_measured": {"formation energy": 0.113}, "volume_above_measured_percent": -0.5, "magnetic_order": "antiferromagnetic", "notes_on_the_results": {"notes": ["Its formation energy is from antiferromagnetic δ-Mn (space group Im-3m, lower in r²SCAN than its usual form), graphite (space group P6_3/mmc) and O₂ molecules."]}}, {"method": "r²SCAN+D3", "program": "our DFT code", "caution": "Some of these results are doubtful; see the notes after them.", "values": {"formation energy": -1.779}, "minus_measured": {"formation energy": 0.071}, "volume_above_measured_percent": -1.5, "magnetic_order": "antiferromagnetic", "vCPU_hours": 0.32, "longest_run": "Our DFT code, r²SCAN+D3 relaxation (10 atoms, 108 k-points, spin-polarised, 5 steps): 59 s on 4 vCPUs (Intel Xeon)"}, {"method": "r²SCAN+D4", "program": "our DFT code", "values": {"formation energy": -1.783}, "minus_measured": {"formation energy": 0.067}, "volume_above_measured_percent": -1.4, "magnetic_order": "antiferromagnetic", "vCPU_hours": 0.29, "longest_run": "Our DFT code, r²SCAN+D4 relaxation (10 atoms, 108 k-points, spin-polarised, 5 steps): 60 s on 4 vCPUs (Intel Xeon)"}, {"method": "r²SCAN+rVV10", "program": "our DFT code", "values": {"formation energy": -1.782, "cohesive energy": 5.73}, "minus_measured": {"formation energy": 0.068, "cohesive energy": 0.26}, "volume_above_measured_percent": -1.7, "magnetic_order": "antiferromagnetic", "vCPU_hours": 0.44, "longest_run": "Our DFT code, r²SCAN+rVV10 single point (10 atoms, 432 k-points, spin-polarised): 30 s on 4 vCPUs (AMD EPYC)", "notes_on_the_results": {"notes": ["Its formation energy is from antiferromagnetic δ-Mn (space group Im-3m, lower in r²SCAN+rVV10 than its usual form), graphite (space group P6_3/mmc) and O₂ molecules."]}}, {"method": "SCAN", "program": "VASP 6.6.1", "values": {"formation energy": -1.74}, "minus_measured": {"formation energy": 0.11}, "volume_above_measured_percent": -1.5, "magnetic_order": "antiferromagnetic"}], "functionals with a Hubbard U": [{"method": "PBE+U", "program": "our DFT code", "is_fitted_to_such_measurements": true, "notes": ["The reference energies of O₂, F₂, Cl₂ and each metal with a U, and most values of U, were fitted to measured formation enthalpies, which may have included this crystal's."], "values": {"formation energy": -1.957}, "minus_measured": {"formation energy": -0.107}, "volume_above_measured_percent": 5.3, "magnetic_order": "antiferromagnetic", "vCPU_hours": 0.24, "longest_run": "Our DFT code, PBE+U relaxation (10 atoms, 108 k-points, spin-polarised, 5 steps): 36 s on 4 vCPUs (Intel Xeon)"}, {"method": "r²SCAN+U", "program": "our DFT code", "is_fitted_to_such_measurements": true, "notes": ["The reference energies of O₂, F₂, Cl₂ and each metal with a U, and most values of U, were fitted to measured formation enthalpies, which may have included this crystal's."], "values": {"formation energy": -1.855}, "minus_measured": {"formation energy": -0.005}, "volume_above_measured_percent": 0.5, "magnetic_order": "antiferromagnetic", "vCPU_hours": 0.37, "longest_run": "Our DFT code, r²SCAN+U relaxation (10 atoms, 108 k-points, spin-polarised, 4 steps): 40 s on 4 vCPUs (AMD EPYC)"}], "hybrid functionals": [{"method": "B3LYP", "program": "our DFT code", "values": {"formation energy": -1.79}, "minus_measured": {"formation energy": 0.06}, "volume_above_measured_percent": 2.9, "magnetic_order": "antiferromagnetic", "vCPU_hours": 1.8, "longest_run": "Our DFT code, B3LYP relaxation (10 atoms, 36 k-points, spin-polarised, 4 steps): 94 s on 16 vCPUs (Intel Xeon)"}, {"method": "HSE06", "program": "our DFT code", "values": {"formation energy": -1.746}, "minus_measured": {"formation energy": 0.104}, "volume_above_measured_percent": 0.8, "magnetic_order": "antiferromagnetic", "vCPU_hours": 1.5, "longest_run": "Our DFT code, HSE06 relaxation (10 atoms, 36 k-points, spin-polarised, 4 steps): 69 s on 16 vCPUs (AMD EPYC)"}, {"method": "HSEsol", "program": "our DFT code", "values": {"formation energy": -1.81}, "minus_measured": {"formation energy": 0.04}, "volume_above_measured_percent": -2.6, "magnetic_order": "antiferromagnetic", "vCPU_hours": 1.5, "longest_run": "Our DFT code, HSEsol relaxation (10 atoms, 36 k-points, spin-polarised, 4 steps): 72 s on 16 vCPUs (Intel Xeon)"}, {"method": "PBE0", "program": "our DFT code", "values": {"formation energy": -1.755}, "minus_measured": {"formation energy": 0.095}, "volume_above_measured_percent": 0.7, "magnetic_order": "antiferromagnetic", "vCPU_hours": 1.4, "longest_run": "Our DFT code, PBE0 relaxation (10 atoms, 36 k-points, spin-polarised, 4 steps): 61 s on 16 vCPUs (Intel Xeon)"}, {"method": "r²SCAN0", "program": "our DFT code", "values": {"formation energy": -1.891}, "minus_measured": {"formation energy": -0.041}, "volume_above_measured_percent": -1.2, "magnetic_order": "antiferromagnetic", "vCPU_hours": 1.9, "longest_run": "Our DFT code, r²SCAN0 single point with band energies (10 atoms, 4×4×4 k-mesh, bands at 3 k-points, spin-polarised): 73 s on 16 vCPUs (Intel Xeon)"}, {"method": "r²SCANh", "program": "our DFT code", "values": {"formation energy": -1.815}, "minus_measured": {"formation energy": 0.035}, "volume_above_measured_percent": -0.9, "magnetic_order": "antiferromagnetic", "vCPU_hours": 1.4, "longest_run": "Our DFT code, r²SCANh relaxation (10 atoms, 36 k-points, spin-polarised, 4 steps): 59 s on 16 vCPUs (Intel Xeon)"}], "the RPA": [{"method": "RPA", "program": "VASP 6.6.1", "structure_from": "r²SCAN+U", "magnetic_order_of_its_ground_state": "antiferromagnetic", "qualified_as": {"formation energy": "from α-Mn and O₂ molecules"}, "uncertainty_of_the_calculation": {"formation energy": 0.04, "cohesive energy": 0.06}, "notes": ["In our tests on six magnetic compounds with O, S or F and no f element, VASP's RPA missed the measured formation enthalpies by 0.05 eV per atom on average (r²SCAN by 0.08), and bound NiO 0.12 too weakly.", "The RPA's orbitals, r²SCAN's and not PBEsol's, were chosen here partly because they matched measured energies and volumes slightly better, in tests that may have included this crystal."], "values": {"formation energy": -1.79, "cohesive energy": 5.17}, "minus_measured": {"formation energy": 0.06, "cohesive energy": -0.3}}]}, "without_a_value": [{"methods": ["AM05 in VASP"], "why": "It ran, and gave no value of this that we count. Its report says: Elemental C couldn't be calculated in AM05, so there is no formation energy."}, {"methods": ["r²SCAN-L in VASP"], "why": "Our set-up doesn't run it."}, {"methods": ["OFR2 in VASP"], "why": "Our set-up doesn't run it."}, {"methods": ["AFQMC on cohesion"], "why": "Our set-up doesn't run it: As it's set up here, AFQMC walks closed shells at one k-point, so it takes only an insulator without moments, and this crystal isn't one."}, {"methods": ["diffusion Monte Carlo on cohesion"], "why": "Our set-up doesn't run it: As it's set up here, diffusion Monte Carlo takes only an insulator without moments, and this crystal isn't one."}], "notes_on_the_results": {"notes_on_several_methods": [{"methods": ["BLYP", "PBE", "PBEsol", "revPBE", "RPBE", "BEEF-vdW"], "note": "Its formation energy is from α-Mn (space group I-43m, taken as ferrimagnetic, unlike the real metal), graphite (space group P6_3/mmc) and O₂ molecules."}, {"methods": ["optB86b-vdW", "optB88-vdW", "PBE+D3", "rev-vdW-DF2", "revPBE+D3", "rVV10", "vdW-DF2", "revTPSS"], "note": "Its formation energy is from antiferromagnetic γ-Mn (space group I4/mmm, not its usual form), graphite (space group P6_3/mmc) and O₂ molecules."}, {"methods": ["PBE+D3", "revPBE+D3", "r²SCAN+D3", "HSE06+D3"], "note": "D3's coefficients change steeply with this crystal's size, which may have given it a false cell, energy, modulus or magnetic order."}, {"methods": ["LAK", "r²SCAN+D3", "r²SCAN+D4", "SCAN", "B3LYP", "HSE06", "HSEsol", "PBE0", "r²SCAN0", "r²SCANh"], "note": "Its formation energy is from antiferromagnetic δ-Mn (space group Im-3m, not its usual form), graphite (space group P6_3/mmc) and O₂ molecules."}]}}